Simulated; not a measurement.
{"formula": "Be", "space_group": "P6_3/mmc", "property": "cell", "units": {"volume": "Å³ per atom", "a": "Å", "c": "Å"}, "notes": ["The measured volume is a single paper's, mostly at room temperature, and other papers' can differ from it by 1 or 2%.", "A calculated cell leaves out zero-point and thermal expansion, unless its method names them.", "The starting structure is a measured one from the Crystallography Open Database, with 2 atoms in the primitive cell.", "A method without structure_from relaxed the crystal itself. Its time sums all of its runs on this crystal, with any search of magnetic orders. A method with structure_from starts from that ground state, whose runs its time leaves out, and so does one with relaxed_again_from, which then relaxes the crystal by its own method. Runs on elements and free atoms, which many crystals share, are mostly left out too. Machines differ, so like runs' times can differ severalfold. K-points are counted before symmetry."], "measured": [{"quantity": "volume", "value": 8.1, "conditions": "at an unlisted temperature", "source": "Acta Crystallographica, Section B 40, 169, 1984; COD 9017314"}, {"quantity": "a", "value": 2.285, "conditions": "at an unlisted temperature", "source": "Acta Crystallographica, Section B 40, 169, 1984; COD 9017314"}, {"quantity": "c", "value": 3.584, "conditions": "at an unlisted temperature", "source": "Acta Crystallographica, Section B 40, 169, 1984; COD 9017314"}], "calculated": {"the local density approximation": [{"method": "LDA", "program": "our DFT code", "values": {"volume": 7.55, "a": 2.228, "c": 3.512}, "minus_measured": {"volume": -0.55, "a": -0.057, "c": -0.072}, "volume_above_measured_percent": -6.8, "vCPU_hours": 0.021, "longest_run": "Our DFT code, LDA relaxation (2 atoms, 17,100 k-points, 5 steps): 11 s on 4 vCPUs (Intel Xeon)"}], "GGAs": [{"method": "AM05", "program": "VASP 6.6.1", "values": {"volume": 7.88, "a": 2.261, "c": 3.562}, "minus_measured": {"volume": -0.22, "a": -0.024, "c": -0.022}, "volume_above_measured_percent": -2.7}, {"method": "BLYP", "program": "our DFT code", "values": {"volume": 7.92, "a": 2.268, "c": 3.558}, "minus_measured": {"volume": -0.18, "a": -0.017, "c": -0.026}, "volume_above_measured_percent": -2.2, "vCPU_hours": 0.017, "longest_run": "Our DFT code, BLYP relaxation (2 atoms, 15,979 k-points, 4 steps): 9 s on 4 vCPUs (Intel Xeon)"}, {"method": "PBE", "program": "our DFT code", "values": {"volume": 7.9, "a": 2.262, "c": 3.569}, "minus_measured": {"volume": -0.2, "a": -0.023, "c": -0.015}, "volume_above_measured_percent": -2.4, "vCPU_hours": 0.018, "longest_run": "Our DFT code, PBE relaxation (2 atoms, 15,979 k-points, 4 steps): 7 s on 4 vCPUs (AMD EPYC)"}, {"method": "PBEsol", "program": "our DFT code", "values": {"volume": 7.83, "a": 2.254, "c": 3.56}, "minus_measured": {"volume": -0.27, "a": -0.031, "c": -0.024}, "volume_above_measured_percent": -3.3, "vCPU_hours": 0.017, "longest_run": "Our DFT code, PBEsol relaxation (2 atoms, 15,979 k-points, 4 steps): 8 s on 4 vCPUs (Intel Xeon)"}, {"method": "revPBE", "program": "our DFT code", "values": {"volume": 8.08, "a": 2.279, "c": 3.593}, "minus_measured": {"volume": -0.02, "a": -0.006, "c": 0.009}, "volume_above_measured_percent": -0.3, "vCPU_hours": 0.021, "longest_run": "Our DFT code, revPBE relaxation (2 atoms, 15,979 k-points, 4 steps): 9 s on 4 vCPUs (Intel Xeon)"}, {"method": "RPBE", "program": "our DFT code", "values": {"volume": 8.11, "a": 2.282, "c": 3.597}, "minus_measured": {"volume": 0.01, "a": -0.003, "c": 0.013}, "volume_above_measured_percent": 0.1, "vCPU_hours": 0.017, "longest_run": "Our DFT code, RPBE relaxation (2 atoms, 15,979 k-points, 4 steps): 9 s on 4 vCPUs (Intel Xeon)"}, {"method": "PBEsol, at 300 K with vibrations, on the crystal relaxed again in that", "program": "Our DFT code; the learned potential PET-OMAD; the learned potential PET-MAD; the learned potential PET-OMat", "relaxed_again_from": "r²SCAN", "calculation": "quasi-harmonic phonons", "notes": ["Learned potentials only chose its wavevectors and screened its stability."], "values": {"volume": 8.01}, "details": {"volume": "and 7.83 without them"}, "minus_measured": {"volume": -0.09}, "vCPU_hours": 0.16, "longest_run": "Our DFT code, PBEsol relaxation (2 atoms, 15,979 k-points, 4 steps): 10 s on 4 vCPUs (Intel Xeon)"}], "GGAs with dispersion forces": [{"method": "BEEF-vdW", "program": "VASP 6.6.1", "values": {"volume": 7.89, "a": 2.264, "c": 3.554}, "minus_measured": {"volume": -0.21, "a": -0.021, "c": -0.03}, "volume_above_measured_percent": -2.7}, {"method": "optB86b-vdW", "program": "VASP 6.6.1", "values": {"volume": 7.9, "a": 2.265, "c": 3.555}, "minus_measured": {"volume": -0.2, "a": -0.02, "c": -0.029}, "volume_above_measured_percent": -2.5}, {"method": "optB88-vdW", "program": "VASP 6.6.1", "values": {"volume": 7.85, "a": 2.262, "c": 3.544}, "minus_measured": {"volume": -0.25, "a": -0.023, "c": -0.04}, "volume_above_measured_percent": -3.1}, {"method": "PBE+D3", "program": "our DFT code", "values": {"volume": 7.43, "a": 2.216, "c": 3.495}, "minus_measured": {"volume": -0.67, "a": -0.069, "c": -0.089}, "volume_above_measured_percent": -8.3, "vCPU_hours": 0.02, "longest_run": "Our DFT code, PBE+D3 relaxation (2 atoms, 17,100 k-points, 5 steps): 9 s on 4 vCPUs (AMD EPYC)"}, {"method": "rev-vdW-DF2", "program": "VASP 6.6.1", "values": {"volume": 7.87, "a": 2.262, "c": 3.551}, "minus_measured": {"volume": -0.23, "a": -0.023, "c": -0.033}, "volume_above_measured_percent": -2.9}, {"method": "revPBE+D3", "program": "our DFT code", "values": {"volume": 7.1, "a": 2.182, "c": 3.447}, "minus_measured": {"volume": -1.0, "a": -0.103, "c": -0.137}, "volume_above_measured_percent": -12.3, "vCPU_hours": 0.026, "longest_run": "Our DFT code, revPBE+D3 relaxation (2 atoms, 17,100 k-points, 5 steps): 12 s on 4 vCPUs (Intel Xeon)"}, {"method": "rVV10", "program": "VASP 6.6.1", "values": {"volume": 7.81, "a": 2.252, "c": 3.554}, "minus_measured": {"volume": -0.29, "a": -0.033, "c": -0.03}, "volume_above_measured_percent": -3.7}, {"method": "vdW-DF-cx", "program": "VASP 6.6.1", "values": {"volume": 8.01, "a": 2.275, "c": 3.575}, "minus_measured": {"volume": -0.09, "a": -0.01, "c": -0.009}, "volume_above_measured_percent": -1.1}, {"method": "vdW-DF2", "program": "VASP 6.6.1", "values": {"volume": 7.78, "a": 2.253, "c": 3.539}, "minus_measured": {"volume": -0.32, "a": -0.032, "c": -0.045}, "volume_above_measured_percent": -4.0}, {"method": "vdW-DF3-opt2", "program": "VASP 6.6.1", "values": {"volume": 7.83, "a": 2.257, "c": 3.546}, "minus_measured": {"volume": -0.27, "a": -0.028, "c": -0.038}, "volume_above_measured_percent": -3.4}], "meta-GGAs": [{"method": "LAK", "program": "VASP 6.6.1", "values": {"volume": 7.92, "a": 2.266, "c": 3.565}, "minus_measured": {"volume": -0.18, "a": -0.019, "c": -0.019}, "volume_above_measured_percent": -2.2}, {"method": "MS2", "program": "VASP 6.6.1", "values": {"volume": 7.84, "a": 2.26, "c": 3.547}, "minus_measured": {"volume": -0.26, "a": -0.025, "c": -0.037}, "volume_above_measured_percent": -3.2}, {"method": "OFR2", "program": "VASP 6.6.1", "values": {"volume": 7.96, "a": 2.269, "c": 3.572}, "minus_measured": {"volume": -0.14, "a": -0.016, "c": -0.012}, "volume_above_measured_percent": -1.7}, {"method": "revTPSS", "program": "VASP 6.6.1", "values": {"volume": 7.88, "a": 2.262, "c": 3.558}, "minus_measured": {"volume": -0.22, "a": -0.023, "c": -0.026}, "volume_above_measured_percent": -2.8}, {"method": "r²SCAN", "program": "our DFT code", "values": {"volume": 7.9, "a": 2.261, "c": 3.571}, "minus_measured": {"volume": -0.2, "a": -0.024, "c": -0.013}, "volume_above_measured_percent": -2.5, "vCPU_hours": 0.01, "H100_GPU_hours": 0.0023, "longest_run": "Our DFT code, r²SCAN relaxation (2 atoms, 15,979 k-points, 4 steps): 8 s on one H100 GPU"}, {"method": "r²SCAN", "program": "VASP 6.6.1", "values": {"volume": 7.92, "a": 2.265, "c": 3.565}, "minus_measured": {"volume": -0.18, "a": -0.02, "c": -0.019}, "volume_above_measured_percent": -2.2}, {"method": "r²SCAN+D3", "program": "our DFT code", "values": {"volume": 7.69, "a": 2.239, "c": 3.541}, "minus_measured": {"volume": -0.41, "a": -0.046, "c": -0.043}, "volume_above_measured_percent": -5.1, "vCPU_hours": 0.027, "longest_run": "Our DFT code, r²SCAN+D3 relaxation (2 atoms, 15,979 k-points, 4 steps): 13 s on 4 vCPUs (Intel Xeon)"}, {"method": "r²SCAN+D4", "program": "our DFT code", "values": {"volume": 7.85, "a": 2.256, "c": 3.564}, "minus_measured": {"volume": -0.25, "a": -0.029, "c": -0.02}, "volume_above_measured_percent": -3.1, "vCPU_hours": 0.031, "longest_run": "Our DFT code, r²SCAN+D4 relaxation (2 atoms, 15,979 k-points, 4 steps): 13 s on 4 vCPUs (Intel Xeon)"}, {"method": "r²SCAN+rVV10", "program": "our DFT code", "values": {"volume": 7.9, "a": 2.26, "c": 3.57}, "minus_measured": {"volume": -0.2, "a": -0.025, "c": -0.014}, "volume_above_measured_percent": -2.6, "vCPU_hours": 0.033, "longest_run": "Our DFT code, r²SCAN+rVV10 relaxation (2 atoms, 15,979 k-points, 4 steps): 13 s on 4 vCPUs (Intel Xeon)"}, {"method": "r²SCAN-L", "program": "VASP 6.6.1", "values": {"volume": 7.83, "a": 2.256, "c": 3.554}, "minus_measured": {"volume": -0.27, "a": -0.029, "c": -0.03}, "volume_above_measured_percent": -3.3}, {"method": "SCAN", "program": "VASP 6.6.1", "values": {"volume": 7.93, "a": 2.269, "c": 3.554}, "minus_measured": {"volume": -0.17, "a": -0.016, "c": -0.03}, "volume_above_measured_percent": -2.2}, {"method": "r²SCAN, at 300 K with vibrations", "program": "Our DFT code; the learned potential PET-OMAD; the learned potential PET-MAD; the learned potential PET-OMat", "structure_from": "r²SCAN", "calculation": "quasi-harmonic phonons", "notes": ["Learned potentials only chose its wavevectors and screened its stability."], "values": {"volume": 8.08}, "details": {"volume": "and 7.90 without them"}, "minus_measured": {"volume": -0.02}, "vCPU_hours": 0.26, "longest_run": "Our DFT code, r²SCAN single point (8 atoms, 480 k-points): 18 s on 4 vCPUs (Intel Xeon)"}], "hybrid functionals": [{"method": "B3LYP", "program": "our DFT code", "values": {"volume": 7.85, "a": 2.265, "c": 3.533}, "minus_measured": {"volume": -0.25, "a": -0.02, "c": -0.051}, "volume_above_measured_percent": -3.1, "vCPU_hours": 0.28, "H100_GPU_hours": 0.0023, "longest_run": "Our DFT code, B3LYP relaxation (2 atoms, 3,179 k-points, 5 steps): 60 s on 16 vCPUs (AMD EPYC)"}, {"method": "HSE06", "program": "our DFT code", "values": {"volume": 7.88, "a": 2.265, "c": 3.548}, "minus_measured": {"volume": -0.22, "a": -0.02, "c": -0.036}, "volume_above_measured_percent": -2.7, "vCPU_hours": 0.21, "H100_GPU_hours": 0.0023, "longest_run": "Our DFT code, HSE06 relaxation (2 atoms, 3,179 k-points, 4 steps): 44 s on 16 vCPUs (AMD EPYC)"}, {"method": "HSE06+D3", "program": "our DFT code", "values": {"volume": 7.41, "a": 2.217, "c": 3.482}, "minus_measured": {"volume": -0.69, "a": -0.068, "c": -0.102}, "volume_above_measured_percent": -8.6, "vCPU_hours": 0.38, "longest_run": "Our DFT code, HSE06+D3 relaxation (2 atoms, 3,179 k-points, 6 steps): 78 s on 16 vCPUs (AMD EPYC)"}, {"method": "HSEsol", "program": "our DFT code", "values": {"volume": 7.82, "a": 2.259, "c": 3.541}, "minus_measured": {"volume": -0.28, "a": -0.026, "c": -0.043}, "volume_above_measured_percent": -3.4, "vCPU_hours": 0.26, "H100_GPU_hours": 0.0023, "longest_run": "Our DFT code, HSEsol relaxation (2 atoms, 3,179 k-points, 5 steps): 55 s on 16 vCPUs (AMD EPYC)"}, {"method": "PBE0", "program": "our DFT code", "values": {"volume": 7.87, "a": 2.264, "c": 3.548}, "minus_measured": {"volume": -0.23, "a": -0.021, "c": -0.036}, "volume_above_measured_percent": -2.8, "vCPU_hours": 0.29, "H100_GPU_hours": 0.0023, "longest_run": "Our DFT code, PBE0 relaxation (2 atoms, 3,179 k-points, 5 steps): 61 s on 16 vCPUs (AMD EPYC)"}, {"method": "r²SCAN0", "program": "our DFT code", "values": {"volume": 7.89, "a": 2.264, "c": 3.554}, "minus_measured": {"volume": -0.21, "a": -0.021, "c": -0.03}, "volume_above_measured_percent": -2.6, "vCPU_hours": 0.4, "H100_GPU_hours": 0.0023, "longest_run": "Our DFT code, r²SCAN0 relaxation (2 atoms, 3,179 k-points, 4 steps): 86 s on 16 vCPUs (Intel Xeon)"}, {"method": "r²SCANh", "program": "our DFT code", "values": {"volume": 7.9, "a": 2.265, "c": 3.557}, "minus_measured": {"volume": -0.2, "a": -0.02, "c": -0.027}, "volume_above_measured_percent": -2.5, "vCPU_hours": 0.21, "H100_GPU_hours": 0.0023, "longest_run": "Our DFT code, r²SCANh relaxation (2 atoms, 3,179 k-points, 4 steps): 45 s on 16 vCPUs (AMD EPYC)"}]}, "without_a_value": [{"methods": ["AFQMC on the volume, on r²SCAN in our DFT code"], "why": "Our set-up doesn't run it: As it's set up here, AFQMC walks closed shells at one k-point, so it takes only an insulator without moments, and this crystal isn't one."}]}